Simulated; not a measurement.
{"formula": "K2Ca(CO3)2", "space_group": "R-3m", "property": "cell", "units": {"volume": "Å³ per atom", "a": "Å", "c": "Å"}, "notes": ["The measured volume is a single paper's, mostly at room temperature, and other papers' can differ from it by 1 or 2%.", "A calculated cell leaves out zero-point and thermal expansion, unless its method names them.", "The starting structure is a measured one from the Crystallography Open Database, with 11 atoms in the primitive cell.", "A method without structure_from relaxed the crystal itself. Its time sums all of its runs on this crystal, with any search of magnetic orders. A method with structure_from starts from that ground state, whose runs its time leaves out, and so does one with relaxed_again_from, which then relaxes the crystal by its own method. Runs on elements and free atoms, which many crystals share, are mostly left out too. Machines differ, so like runs' times can differ severalfold. K-points are counted before symmetry."], "measured": [{"quantity": "volume", "value": 13.8, "conditions": "at an unlisted temperature", "source": "Effenberger and Langhof, Acta Crystallographica C, 1984; COD 9016684"}, {"quantity": "a", "value": 5.382, "conditions": "at an unlisted temperature", "source": "Effenberger and Langhof, Acta Crystallographica C, 1984; COD 9016684"}, {"quantity": "c", "value": 18.156, "conditions": "at an unlisted temperature", "source": "Effenberger and Langhof, Acta Crystallographica C, 1984; COD 9016684"}], "calculated": {"the local density approximation": [{"method": "LDA", "program": "our DFT code", "values": {"volume": 12.77, "a": 5.287, "c": 17.406}, "minus_measured": {"volume": -1.03, "a": -0.095, "c": -0.75}, "volume_above_measured_percent": -7.5, "vCPU_hours": 0.023, "longest_run": "Our DFT code, LDA relaxation (11 atoms, 108 k-points, 8 steps): 5 s on 4 vCPUs (AMD EPYC)"}], "GGAs": [{"method": "AM05", "program": "VASP 6.6.1", "values": {"volume": 14.01, "a": 5.394, "c": 18.343}, "minus_measured": {"volume": 0.21, "a": 0.012, "c": 0.187}, "volume_above_measured_percent": 1.5}, {"method": "BLYP", "program": "our DFT code", "values": {"volume": 14.87, "a": 5.47, "c": 18.939}, "minus_measured": {"volume": 1.07, "a": 0.088, "c": 0.783}, "volume_above_measured_percent": 7.8, "vCPU_hours": 0.024, "longest_run": "Our DFT code, BLYP relaxation (11 atoms, 108 k-points, 8 steps): 6 s on 4 vCPUs (AMD EPYC)"}, {"method": "PBE", "program": "our DFT code", "values": {"volume": 14.42, "a": 5.433, "c": 18.624}, "minus_measured": {"volume": 0.62, "a": 0.051, "c": 0.468}, "volume_above_measured_percent": 4.5, "vCPU_hours": 0.023, "longest_run": "Our DFT code, PBE relaxation (11 atoms, 108 k-points, 7 steps): 5 s on 4 vCPUs (AMD EPYC)"}, {"method": "PBEsol", "program": "our DFT code", "values": {"volume": 13.61, "a": 5.364, "c": 18.022}, "minus_measured": {"volume": -0.19, "a": -0.018, "c": -0.134}, "volume_above_measured_percent": -1.4, "vCPU_hours": 0.024, "longest_run": "Our DFT code, PBEsol single point with band energies (11 atoms, 108 k-points, bands at 60 k-points): 6 s on 4 vCPUs (AMD EPYC)"}, {"method": "revPBE", "program": "our DFT code", "values": {"volume": 15.41, "a": 5.505, "c": 19.372}, "minus_measured": {"volume": 1.61, "a": 0.123, "c": 1.216}, "volume_above_measured_percent": 11.6, "vCPU_hours": 0.029, "longest_run": "Our DFT code, revPBE relaxation (11 atoms, 108 k-points, 9 steps): 6 s on 4 vCPUs (AMD EPYC)"}, {"method": "RPBE", "program": "our DFT code", "values": {"volume": 15.61, "a": 5.523, "c": 19.509}, "minus_measured": {"volume": 1.81, "a": 0.141, "c": 1.353}, "volume_above_measured_percent": 13.1, "vCPU_hours": 0.032, "longest_run": "Our DFT code, RPBE relaxation (11 atoms, 108 k-points, 9 steps): 7 s on 4 vCPUs (AMD EPYC)"}, {"method": "PBEsol, at 300 K with vibrations, on the crystal relaxed again in that", "program": "Our DFT code; the learned potential PET-OMAD; the learned potential PET-MAD; the learned potential PET-OMat", "relaxed_again_from": "r²SCAN", "calculation": "quasi-harmonic phonons", "notes": ["Learned potentials only chose its wavevectors and screened its stability."], "values": {"volume": 14.0}, "details": {"volume": "and 13.61 without them"}, "minus_measured": {"volume": 0.2}, "vCPU_hours": 0.76, "longest_run": "Our DFT code, PBEsol single point (22 atoms, 40 k-points): 9 s on 4 vCPUs (AMD EPYC)"}], "GGAs with dispersion forces": [{"method": "BEEF-vdW", "program": "VASP 6.6.1", "values": {"volume": 14.67, "a": 5.473, "c": 18.662}, "minus_measured": {"volume": 0.87, "a": 0.091, "c": 0.506}, "volume_above_measured_percent": 6.3}, {"method": "optB86b-vdW", "program": "VASP 6.6.1", "values": {"volume": 13.62, "a": 5.398, "c": 17.803}, "minus_measured": {"volume": -0.18, "a": 0.016, "c": -0.353}, "volume_above_measured_percent": -1.3}, {"method": "optB88-vdW", "program": "VASP 6.6.1", "values": {"volume": 13.64, "a": 5.401, "c": 17.817}, "minus_measured": {"volume": -0.16, "a": 0.019, "c": -0.339}, "volume_above_measured_percent": -1.2}, {"method": "PBE+D3", "program": "our DFT code", "values": {"volume": 13.86, "a": 5.404, "c": 18.083}, "minus_measured": {"volume": 0.06, "a": 0.022, "c": -0.073}, "volume_above_measured_percent": 0.4, "vCPU_hours": 0.024, "longest_run": "Our DFT code, PBE+D3 relaxation (11 atoms, 108 k-points, 7 steps): 5 s on 4 vCPUs (AMD EPYC)"}, {"method": "rev-vdW-DF2", "program": "VASP 6.6.1", "values": {"volume": 13.68, "a": 5.398, "c": 17.889}, "minus_measured": {"volume": -0.12, "a": 0.016, "c": -0.267}, "volume_above_measured_percent": -0.9}, {"method": "revPBE+D3", "program": "our DFT code", "values": {"volume": 14.08, "a": 5.439, "c": 18.141}, "minus_measured": {"volume": 0.28, "a": 0.057, "c": -0.015}, "volume_above_measured_percent": 2.0, "vCPU_hours": 0.026, "longest_run": "Our DFT code, revPBE+D3 single point (11 atoms, 108 k-points, spin-polarised): 5 s on 4 vCPUs (AMD EPYC)"}, {"method": "rVV10", "program": "VASP 6.6.1", "values": {"volume": 13.73, "a": 5.406, "c": 17.902}, "minus_measured": {"volume": -0.07, "a": 0.024, "c": -0.254}, "volume_above_measured_percent": -0.5}, {"method": "vdW-DF-cx", "program": "VASP 6.6.1", "values": {"volume": 13.66, "a": 5.398, "c": 17.86}, "minus_measured": {"volume": -0.14, "a": 0.016, "c": -0.296}, "volume_above_measured_percent": -1.0}, {"method": "vdW-DF2", "program": "VASP 6.6.1", "values": {"volume": 14.35, "a": 5.463, "c": 18.322}, "minus_measured": {"volume": 0.55, "a": 0.081, "c": 0.166}, "volume_above_measured_percent": 4.0}, {"method": "vdW-DF3-opt2", "program": "VASP 6.6.1", "values": {"volume": 13.53, "a": 5.385, "c": 17.773}, "minus_measured": {"volume": -0.27, "a": 0.003, "c": -0.383}, "volume_above_measured_percent": -2.0}], "meta-GGAs": [{"method": "LAK", "program": "VASP 6.6.1", "values": {"volume": 13.6, "a": 5.375, "c": 17.929}, "minus_measured": {"volume": -0.2, "a": -0.007, "c": -0.227}, "volume_above_measured_percent": -1.5}, {"method": "MS2", "program": "VASP 6.6.1", "values": {"volume": 13.79, "a": 5.379, "c": 18.162}, "minus_measured": {"volume": -0.01, "a": -0.003, "c": 0.006}, "volume_above_measured_percent": -0.1}, {"method": "revTPSS", "program": "VASP 6.6.1", "values": {"volume": 14.06, "a": 5.402, "c": 18.369}, "minus_measured": {"volume": 0.26, "a": 0.02, "c": 0.213}, "volume_above_measured_percent": 1.9}, {"method": "r²SCAN", "program": "our DFT code", "values": {"volume": 13.67, "a": 5.381, "c": 17.994}, "minus_measured": {"volume": -0.13, "a": -0.001, "c": -0.162}, "volume_above_measured_percent": -0.9, "vCPU_hours": 0.047, "longest_run": "Our DFT code, r²SCAN single point (11 atoms, 108 k-points, spin-polarised): 10 s on 4 vCPUs (AMD EPYC)"}, {"method": "r²SCAN", "program": "VASP 6.6.1", "values": {"volume": 13.66, "a": 5.38, "c": 17.982}, "minus_measured": {"volume": -0.14, "a": -0.002, "c": -0.174}, "volume_above_measured_percent": -1.0}, {"method": "r²SCAN+D3", "program": "our DFT code", "values": {"volume": 13.45, "a": 5.368, "c": 17.787}, "minus_measured": {"volume": -0.35, "a": -0.014, "c": -0.369}, "volume_above_measured_percent": -2.5, "vCPU_hours": 0.03, "longest_run": "Our DFT code, r²SCAN+D3 relaxation (11 atoms, 108 k-points, 8 steps): 7 s on 4 vCPUs (AMD EPYC)"}, {"method": "r²SCAN+D4", "program": "our DFT code", "values": {"volume": 13.54, "a": 5.372, "c": 17.88}, "minus_measured": {"volume": -0.26, "a": -0.01, "c": -0.276}, "volume_above_measured_percent": -1.9, "vCPU_hours": 0.029, "longest_run": "Our DFT code, r²SCAN+D4 relaxation (11 atoms, 108 k-points, 7 steps): 6 s on 4 vCPUs (AMD EPYC)"}, {"method": "r²SCAN+rVV10", "program": "our DFT code", "values": {"volume": 13.38, "a": 5.367, "c": 17.703}, "minus_measured": {"volume": -0.42, "a": -0.015, "c": -0.453}, "volume_above_measured_percent": -3.0, "vCPU_hours": 0.031, "longest_run": "Our DFT code, r²SCAN+rVV10 relaxation (11 atoms, 108 k-points, 8 steps): 7 s on 4 vCPUs (AMD EPYC)"}, {"method": "SCAN", "program": "VASP 6.6.1", "values": {"volume": 13.5, "a": 5.366, "c": 17.87}, "minus_measured": {"volume": -0.3, "a": -0.016, "c": -0.286}, "volume_above_measured_percent": -2.2}, {"method": "r²SCAN, at 300 K with vibrations", "program": "Our DFT code; the learned potential PET-OMAD; the learned potential PET-MAD; the learned potential PET-OMat", "structure_from": "r²SCAN", "calculation": "quasi-harmonic phonons", "notes": ["Learned potentials only chose its wavevectors and screened its stability."], "values": {"volume": 14.0}, "details": {"volume": "and 13.67 without them"}, "minus_measured": {"volume": 0.2}, "vCPU_hours": 1.0, "longest_run": "Our DFT code, r²SCAN single point (22 atoms, 40 k-points): 14 s on 4 vCPUs (AMD EPYC)"}], "hybrid functionals": [{"method": "B3LYP", "program": "our DFT code", "values": {"volume": 14.34, "a": 5.412, "c": 18.664}, "minus_measured": {"volume": 0.54, "a": 0.03, "c": 0.508}, "volume_above_measured_percent": 3.9, "vCPU_hours": 0.14, "longest_run": "Our DFT code, B3LYP relaxation (11 atoms, 25 k-points, 7 steps): 14 s on 16 vCPUs (AMD EPYC)"}, {"method": "HSE06", "program": "our DFT code", "values": {"volume": 14.03, "a": 5.382, "c": 18.462}, "minus_measured": {"volume": 0.23, "a": 0.0, "c": 0.306}, "volume_above_measured_percent": 1.7, "vCPU_hours": 0.16, "longest_run": "Our DFT code, HSE06 relaxation (11 atoms, 25 k-points, 7 steps): 15 s on 16 vCPUs (AMD EPYC)"}, {"method": "HSE06+D3", "program": "our DFT code", "values": {"volume": 13.4, "a": 5.346, "c": 17.871}, "minus_measured": {"volume": -0.4, "a": -0.036, "c": -0.285}, "volume_above_measured_percent": -2.9, "vCPU_hours": 0.11, "longest_run": "Our DFT code, HSE06+D3 relaxation (11 atoms, 25 k-points, 6 steps): 10 s on 16 vCPUs (AMD EPYC)"}, {"method": "HSEsol", "program": "our DFT code", "values": {"volume": 13.45, "a": 5.33, "c": 18.038}, "minus_measured": {"volume": -0.35, "a": -0.052, "c": -0.118}, "volume_above_measured_percent": -2.6, "vCPU_hours": 0.27, "longest_run": "Our DFT code, HSEsol relaxation (11 atoms, 25 k-points, 6 steps): 33 s on 16 vCPUs (AMD EPYC)"}, {"method": "PBE0", "program": "our DFT code", "values": {"volume": 14.01, "a": 5.38, "c": 18.441}, "minus_measured": {"volume": 0.21, "a": -0.002, "c": 0.285}, "volume_above_measured_percent": 1.5, "vCPU_hours": 0.14, "longest_run": "Our DFT code, PBE0 relaxation (11 atoms, 25 k-points, 7 steps): 13 s on 16 vCPUs (AMD EPYC)"}, {"method": "r²SCAN0", "program": "our DFT code", "values": {"volume": 13.54, "a": 5.352, "c": 18.009}, "minus_measured": {"volume": -0.26, "a": -0.03, "c": -0.147}, "volume_above_measured_percent": -1.9, "vCPU_hours": 0.14, "longest_run": "Our DFT code, r²SCAN0 relaxation (11 atoms, 25 k-points, 7 steps): 14 s on 16 vCPUs (AMD EPYC)"}, {"method": "r²SCANh", "program": "our DFT code", "values": {"volume": 13.63, "a": 5.369, "c": 18.021}, "minus_measured": {"volume": -0.17, "a": -0.013, "c": -0.135}, "volume_above_measured_percent": -1.2, "vCPU_hours": 0.13, "longest_run": "Our DFT code, r²SCANh relaxation (11 atoms, 25 k-points, 5 steps): 11 s on 16 vCPUs (AMD EPYC)"}], "quantum Monte Carlo and coupled clusters": [{"method": "AFQMC", "program": "Our DFT code; VASP 6.6.1", "structure_from": "r²SCAN", "calculation": "AFQMC on the volume", "qualified_as": {"volume": "in a supercell of 11 atoms, carried to the infinite crystal by the RPA"}, "uncertainty_of_the_calculation": {"volume": 0.18}, "notes": ["Our DFT code calculated the energy by auxiliary-field quantum Monte Carlo (AFQMC) at 12.37, 13.67 and 15.11 Å³ per atom, in a supercell of 11 atoms at one k-point, with a basis made from PBEsol's orbitals. VASP carried it to the infinite crystal by the random-phase approximation (RPA) on Hartree–Fock orbitals. The cell's shape changes as it does under a slight pressure in r²SCAN. At each volume, r²SCAN relaxed the atoms."], "values": {"volume": 13.56}, "minus_measured": {"volume": -0.24}}]}, "without_a_value": [{"methods": ["OFR2 in VASP"], "why": "Our set-up doesn't run it."}]}